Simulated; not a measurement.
{"formula": "BeS", "space_group": "F-43m", "property": "formation and cohesive energy", "units": {"formation energy": "eV per atom", "cohesive energy": "eV per atom"}, "notes": ["A measured enthalpy of formation is usually for about 298 K, and from the elements in their standard states. It includes zero-point motion and the heat that the compound and its elements take up from 0 K, which a calculated formation energy leaves out.", "The starting structure is a measured one from the Crystallography Open Database, with 2 atoms in the primitive cell.", "A method without structure_from relaxed the crystal itself. Its time sums all of its runs on this crystal, with any search of magnetic orders. A method with structure_from starts from that ground state, whose runs its time leaves out, and so does one with relaxed_again_from, which then relaxes the crystal by its own method. Runs on elements and free atoms, which many crystals share, are mostly left out too. Machines differ, so like runs' times can differ severalfold. K-points are counted before symmetry."], "measured": [{"quantity": "enthalpy of formation", "value": -1.21, "conditions": "at 298 K, taken here to be of the form with space group F-43m", "source": "quoted by Stevanović et al., Physical Review B, 2012"}, {"quantity": "cohesive energy", "value": 4.33, "conditions": "as an enthalpy, which we made from the first enthalpy of formation above and the elements' measured enthalpies of atomisation at 298 K", "source": "for the elements, Cox et al., CODATA Key Values for Thermodynamics, 1989", "remark": "Vibrations, and the free atoms' spin–orbit coupling, usually put such a value below the cohesive energy that is calculated without them, most of all with light or with heavy elements."}], "calculated": {"learned potentials": [{"method": "MACE-MPA-0 (a learned potential that was trained on PBE), at its own relaxed structure and not DFT's", "program": "UPET 0.3.1; MACE 0.3.16; ASE 3.30", "values": {"formation energy": -1.066}, "minus_measured": {"formation energy": 0.144}, "vCPU_hours": 0.28, "longest_run": "The learned potentials MACE-MPA-0, PET-MAD, PET-OMat and PET-OMATPES, relaxation in each (32 atoms): 1.9 min on 4 vCPUs (AMD EPYC)", "time_is_shared_with": ["PET-MAD", "PET-OMATPES", "PET-OMat"]}, {"method": "PET-MAD (a learned potential that was trained on r²SCAN), at its own relaxed structure and not DFT's", "program": "UPET 0.3.1; MACE 0.3.16; ASE 3.30", "values": {"formation energy": -1.224}, "minus_measured": {"formation energy": -0.014}, "vCPU_hours": 0.28, "longest_run": "The learned potentials MACE-MPA-0, PET-MAD, PET-OMat and PET-OMATPES, relaxation in each (32 atoms): 1.9 min on 4 vCPUs (AMD EPYC)", "time_is_shared_with": ["PET-OMATPES", "PET-OMat", "MACE-MPA-0"]}, {"method": "PET-OMat (a learned potential that was trained on PBE), at its own relaxed structure and not DFT's", "program": "UPET 0.3.1; MACE 0.3.16; ASE 3.30", "values": {"formation energy": -1.069}, "minus_measured": {"formation energy": 0.141}, "vCPU_hours": 0.28, "longest_run": "The learned potentials MACE-MPA-0, PET-MAD, PET-OMat and PET-OMATPES, relaxation in each (32 atoms): 1.9 min on 4 vCPUs (AMD EPYC)", "time_is_shared_with": ["PET-MAD", "PET-OMATPES", "MACE-MPA-0"]}, {"method": "PET-OMATPES (a learned potential that was trained on r²SCAN), at its own relaxed structure and not DFT's", "program": "UPET 0.3.1; MACE 0.3.16; ASE 3.30", "values": {"formation energy": -1.23}, "minus_measured": {"formation energy": -0.02}, "vCPU_hours": 0.28, "longest_run": "The learned potentials MACE-MPA-0, PET-MAD, PET-OMat and PET-OMATPES, relaxation in each (32 atoms): 1.9 min on 4 vCPUs (AMD EPYC)", "time_is_shared_with": ["PET-MAD", "PET-OMat", "MACE-MPA-0"]}], "the local density approximation": [{"method": "LDA", "program": "our DFT code", "notes": ["Its PAW files were made for PBE, and in tests two programs' LDA formation energies typically differed by 0.01 eV per atom, and by 0.02 in oxides."], "values": {"formation energy": -1.146}, "minus_measured": {"formation energy": 0.064}, "vCPU_hours": 0.01, "longest_run": "Our DFT code, LDA single point with band energies (2 atoms, 7×7×7 k-mesh, bands at 15 k-points): 2 s on 4 vCPUs (Intel Xeon)"}], "GGAs": [{"method": "BLYP", "program": "our DFT code", "values": {"formation energy": -1.199}, "minus_measured": {"formation energy": 0.011}, "vCPU_hours": 0.01, "longest_run": "Our DFT code, BLYP relaxation (2 atoms, 7×7×7 k-mesh, 5 steps): 3 s on 4 vCPUs (Intel Xeon)"}, {"method": "PBE", "program": "VASP 6.6.1", "values": {"formation energy": -1.063}, "minus_measured": {"formation energy": 0.147}}, {"method": "PBE", "program": "our DFT code", "values": {"formation energy": -1.071}, "minus_measured": {"formation energy": 0.139}, "vCPU_hours": 0.011, "longest_run": "Our DFT code, PBE single point with band energies (2 atoms, 7×7×7 k-mesh, bands at 13 k-points): 2 s on 4 vCPUs (Intel Xeon)"}, {"method": "PBEsol", "program": "our DFT code", "values": {"formation energy": -1.101}, "minus_measured": {"formation energy": 0.109}, "vCPU_hours": 0.013, "longest_run": "Our DFT code, PBEsol relaxation (2 atoms, 7×7×7 k-mesh, 4 steps): 3 s on 4 vCPUs (Intel Xeon)"}, {"method": "PBEsol", "program": "VASP 6.6.1", "values": {"formation energy": -1.095}, "minus_measured": {"formation energy": 0.115}}, {"method": "revPBE", "program": "our DFT code", "values": {"formation energy": -1.012}, "minus_measured": {"formation energy": 0.198}, "vCPU_hours": 0.014, "longest_run": "Our DFT code, revPBE relaxation (2 atoms, 7×7×7 k-mesh, 5 steps): 5 s on 4 vCPUs (Intel Xeon)"}, {"method": "RPBE", "program": "our DFT code", "values": {"formation energy": -1.002}, "minus_measured": {"formation energy": 0.208}, "vCPU_hours": 0.011, "longest_run": "Our DFT code, RPBE relaxation (2 atoms, 7×7×7 k-mesh, 5 steps): 2 s on 4 vCPUs (Intel Xeon)"}], "GGAs with dispersion forces": [{"method": "BEEF-vdW", "program": "VASP 6.6.1", "values": {"formation energy": -1.083}, "minus_measured": {"formation energy": 0.127}}, {"method": "optB86b-vdW", "program": "VASP 6.6.1", "values": {"formation energy": -1.172}, "minus_measured": {"formation energy": 0.038}}, {"method": "optB88-vdW", "program": "VASP 6.6.1", "values": {"formation energy": -1.239}, "minus_measured": {"formation energy": -0.029}}, {"method": "PBE+D3", "program": "our DFT code", "values": {"formation energy": -1.091}, "minus_measured": {"formation energy": 0.119}, "vCPU_hours": 0.01, "longest_run": "Our DFT code, PBE+D3 single point with band energies (2 atoms, 7×7×7 k-mesh, bands at 6 k-points): 2 s on 4 vCPUs (Intel Xeon)"}, {"method": "rev-vdW-DF2", "program": "VASP 6.6.1", "values": {"formation energy": -1.175}, "minus_measured": {"formation energy": 0.035}}, {"method": "revPBE+D3", "program": "our DFT code", "values": {"formation energy": -1.074}, "minus_measured": {"formation energy": 0.136}, "vCPU_hours": 0.0078, "longest_run": "Our DFT code, revPBE+D3 relaxation (2 atoms, 7×7×7 k-mesh, 5 steps): 2 s on 4 vCPUs (Intel Xeon)"}, {"method": "rVV10", "program": "VASP 6.6.1", "values": {"formation energy": -1.137}, "minus_measured": {"formation energy": 0.073}}, {"method": "vdW-DF-cx", "program": "VASP 6.6.1", "values": {"formation energy": -1.156}, "minus_measured": {"formation energy": 0.054}}, {"method": "vdW-DF2", "program": "VASP 6.6.1", "values": {"formation energy": -1.253}, "minus_measured": {"formation energy": -0.043}}, {"method": "vdW-DF3-opt2", "program": "VASP 6.6.1", "values": {"formation energy": -1.178}, "minus_measured": {"formation energy": 0.032}}, {"method": "BEEF-vdW, with its ensemble's spread", "program": "VASP 6.6.1", "relaxed_again_from": "r²SCAN", "uncertainty_of_the_calculation": {"formation energy": 0.21}, "values": {"formation energy": -1.083}, "minus_measured": {"formation energy": 0.127}}], "meta-GGAs": [{"method": "LAK", "program": "VASP 6.6.1", "values": {"formation energy": -1.193}, "minus_measured": {"formation energy": 0.017}}, {"method": "MS2", "program": "VASP 6.6.1", "values": {"formation energy": -1.23}, "minus_measured": {"formation energy": -0.02}}, {"method": "OFR2", "program": "VASP 6.6.1", "notes": ["In our tests this functional took one or more elements, which it isn't run on, to energies that seem too low by over 0.1 eV per atom. A compound could do the same."], "values": {"formation energy": -1.127}, "minus_measured": {"formation energy": 0.083}}, {"method": "revTPSS", "program": "VASP 6.6.1", "notes": ["In our tests this functional took one or more elements, which it isn't run on, to energies that seem too low by over 0.1 eV per atom. A compound could do the same."], "values": {"formation energy": -1.097}, "minus_measured": {"formation energy": 0.113}}, {"method": "r²SCAN", "program": "our DFT code", "values": {"formation energy": -1.222, "cohesive energy": 4.6}, "minus_measured": {"formation energy": -0.012, "cohesive energy": 0.27}, "vCPU_hours": 0.018, "longest_run": "Our DFT code, r²SCAN single point with band energies (2 atoms, 7×7×7 k-mesh, bands at 13 k-points): 3 s on 4 vCPUs (Intel Xeon)"}, {"method": "r²SCAN", "program": "VASP 6.6.1", "values": {"formation energy": -1.225, "cohesive energy": 4.59}, "minus_measured": {"formation energy": -0.015, "cohesive energy": 0.26}}, {"method": "r²SCAN", "program": "ABINIT 10.8.3", "values": {"formation energy": -1.23}, "minus_measured": {"formation energy": -0.02}}, {"method": "r²SCAN+D3", "program": "our DFT code", "values": {"formation energy": -1.223}, "minus_measured": {"formation energy": -0.013}, "vCPU_hours": 0.016, "longest_run": "Our DFT code, r²SCAN+D3 single point with band energies (2 atoms, 7×7×7 k-mesh, bands at 73 k-points): 3 s on 4 vCPUs (Intel Xeon)"}, {"method": "r²SCAN+D4", "program": "our DFT code", "values": {"formation energy": -1.251}, "minus_measured": {"formation energy": -0.041}, "vCPU_hours": 0.014, "longest_run": "Our DFT code, r²SCAN+D4 single point (2 atoms, 7×7×7 k-mesh, spin-polarised): 6 s on 4 vCPUs (Intel Xeon)"}, {"method": "r²SCAN+rVV10", "program": "our DFT code", "values": {"formation energy": -1.237, "cohesive energy": 4.72}, "minus_measured": {"formation energy": -0.027, "cohesive energy": 0.39}, "vCPU_hours": 0.016, "longest_run": "Our DFT code, r²SCAN+rVV10 single point (2 atoms, 7×7×7 k-mesh, spin-polarised): 3 s on 4 vCPUs (AMD EPYC 9R45)"}, {"method": "r²SCAN-L", "program": "VASP 6.6.1", "notes": ["In our tests this functional took one or more elements, which it isn't run on, to energies that seem too low by over 0.1 eV per atom. A compound could do the same."], "values": {"formation energy": -1.18}, "minus_measured": {"formation energy": 0.03}}, {"method": "SCAN", "program": "VASP 6.6.1", "values": {"formation energy": -1.258}, "minus_measured": {"formation energy": -0.048}}], "hybrid functionals": [{"method": "B3LYP", "program": "our DFT code", "values": {"formation energy": -1.304}, "minus_measured": {"formation energy": -0.094}, "vCPU_hours": 0.058, "longest_run": "Our DFT code, B3LYP single point with band energies (2 atoms, 6×6×6 k-mesh, bands at 2 k-points): 6 s on 16 vCPUs (Intel Xeon)"}, {"method": "HSE06", "program": "our DFT code", "values": {"formation energy": -1.197}, "minus_measured": {"formation energy": 0.013}, "vCPU_hours": 0.053, "longest_run": "Our DFT code, HSE06 relaxation (2 atoms, 5×5×5 k-mesh, 4 steps): 5 s on 16 vCPUs (AMD EPYC)"}, {"method": "HSE06", "program": "VASP 6.6.1", "values": {"formation energy": -1.188}, "minus_measured": {"formation energy": 0.022}}, {"method": "HSE06+D3", "program": "our DFT code", "values": {"formation energy": -1.215}, "minus_measured": {"formation energy": -0.005}, "vCPU_hours": 0.056, "longest_run": "Our DFT code, HSE06 single point with band energies (2 atoms, 6×6×6 k-mesh, bands at 1 k-point): 5 s on 16 vCPUs (AMD EPYC)"}, {"method": "HSEsol", "program": "our DFT code", "values": {"formation energy": -1.227}, "minus_measured": {"formation energy": -0.017}, "vCPU_hours": 0.38, "longest_run": "Our DFT code, HSEsol relaxation (2 atoms, 5×5×5 k-mesh, 4 steps): 46 s on 16 vCPUs (Intel Xeon)"}, {"method": "PBE0", "program": "our DFT code", "values": {"formation energy": -1.198}, "minus_measured": {"formation energy": 0.012}, "vCPU_hours": 0.061, "longest_run": "Our DFT code, PBE0 single point with band energies (2 atoms, 6×6×6 k-mesh, bands at 2 k-points): 8 s on 16 vCPUs (AMD EPYC)"}, {"method": "r²SCAN0", "program": "our DFT code", "values": {"formation energy": -1.284}, "minus_measured": {"formation energy": -0.074}, "vCPU_hours": 0.092, "longest_run": "Our DFT code, r²SCAN0 relaxation (2 atoms, 5×5×5 k-mesh, 4 steps): 12 s on 16 vCPUs (AMD EPYC)"}, {"method": "r²SCANh", "program": "our DFT code", "values": {"formation energy": -1.248}, "minus_measured": {"formation energy": -0.038}, "vCPU_hours": 0.076, "longest_run": "Our DFT code, r²SCANh relaxation (2 atoms, 5×5×5 k-mesh, 3 steps): 9 s on 16 vCPUs (AMD EPYC)"}], "the RPA": [{"method": "RPA", "program": "VASP 6.6.1", "structure_from": "r²SCAN", "uncertainty_of_the_calculation": {"formation energy": 0.03, "cohesive energy": 0.05}, "notes": ["The RPA's orbitals, r²SCAN's and not PBEsol's, were chosen here partly because they matched measured energies and volumes slightly better, in tests that may have included this crystal."], "values": {"formation energy": -1.33, "cohesive energy": 4.29}, "minus_measured": {"formation energy": -0.12, "cohesive energy": -0.04}}], "quantum Monte Carlo and coupled clusters": [{"method": "AFQMC", "program": "Our DFT code; VASP 6.6.1", "structure_from": "r²SCAN", "uncertainty_of_the_calculation": {"cohesive energy": 0.06}, "notes": ["Our DFT code calculated the energy by auxiliary-field quantum Monte Carlo (AFQMC) for the structure that r²SCAN relaxed, in a supercell of 8 atoms at one k-point, with a basis made from PBEsol's orbitals. VASP carried it to the infinite crystal by the random-phase approximation (RPA) on Hartree–Fock orbitals."], "values": {"cohesive energy": 4.59}, "minus_measured": {"cohesive energy": 0.26}}, {"method": "diffusion Monte Carlo", "program": "QMCPACK 4.4.0; Quantum ESPRESSO 7.5", "structure_from": "r²SCAN", "uncertainty_of_the_calculation": {"cohesive energy": 0.07}, "values": {"cohesive energy": 4.4}, "minus_measured": {"cohesive energy": 0.07}, "notes_on_the_results": {"notes": ["The walks' statistics alone give an error of 0.012. In our tests this set-up bound three of four binary compounds of Be too weakly, by about 0.1 eV per atom, so the cohesive energy of BeS may be too low by about that much."]}}]}, "without_a_value": [{"methods": ["AM05 in VASP"], "why": "It ran, and gave no value of this that we count. Its report says: Elemental S couldn't be calculated in AM05, so there is no formation energy."}]}